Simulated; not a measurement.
{"formula": "CdCr2O4", "space_group": "Fd-3m", "property": "permittivity and refractive index", "units": {}, "notes": ["The starting structure is a measured one from the Crystallography Open Database, with 14 atoms in the primitive cell.", "The ground states with a U are in r²SCAN+U (U = 1 eV on Cr) and PBE+U (U = 2.8 eV on Cr).", "Each ground state has the lowest of a few collinear magnetic orders, which needn't be the real crystal's.", "A method without structure_from relaxed the crystal itself. Its time sums all of its runs on this crystal, with any search of magnetic orders. A method with structure_from starts from that ground state, whose runs its time leaves out, and so does one with relaxed_again_from, which then relaxes the crystal by its own method. Runs on elements and free atoms, which many crystals share, are mostly left out too. Machines differ, so like runs' times can differ severalfold. K-points are counted before symmetry."], "measured": [{"quantity": "electronic permittivity", "value": 4.6, "conditions": "by infrared reflectivity, on a single crystal", "source": "Kant et al., arXiv:0906.3639, 2009"}], "calculated": {"the local density approximation": [{"method": "LDA", "program": "our DFT code", "structure_from": "LDA", "calculation": "the dielectric response", "magnetic_order_of_its_ground_state": "antiferromagnetic", "caution": "Some of these results are doubtful; see the notes after them.", "values": {"electronic permittivity": 7.02}, "minus_measured": {"electronic permittivity": 2.42}, "vCPU_hours": 5.7, "longest_run": "Our DFT code, LDA DFPT Γ-point phonons, permittivity and Born charges with their ground state (28 atoms, 72 k-points, 96-point k-mesh for the field's response in a reduced basis, spin-polarised): 21 min on 16 vCPUs (AMD EPYC)", "notes_on_the_results": {"notes": ["In LDA, whose gaps are usually too narrow, the least direct gap is only 1.18 eV, so the index and the figures that follow from it may be too large."]}}], "GGAs": [{"method": "BLYP", "program": "our DFT code", "structure_from": "BLYP", "calculation": "the dielectric response", "magnetic_order_of_its_ground_state": "antiferromagnetic", "values": {"electronic permittivity": 6.06}, "minus_measured": {"electronic permittivity": 1.46}, "vCPU_hours": 5.8, "longest_run": "Our DFT code, BLYP DFPT Γ-point phonons, permittivity and Born charges with their ground state (28 atoms, 75 k-points, 144-point k-mesh for the field's response in a reduced basis, spin-polarised): 22 min on 16 vCPUs (AMD EPYC)"}, {"method": "PBE", "program": "our DFT code", "structure_from": "PBE", "calculation": "the dielectric response", "magnetic_order_of_its_ground_state": "antiferromagnetic", "caution": "Some of these results are doubtful; see the notes after them.", "values": {"electronic permittivity": 6.15}, "minus_measured": {"electronic permittivity": 1.55}, "vCPU_hours": 11, "longest_run": "Our DFT code, PBE DFPT Γ-point phonons, permittivity and Born charges with their ground state (28 atoms, 64 k-points, 64-point k-mesh for the field's response in a reduced basis, spin-polarised): 40 min on 16 vCPUs (Intel Xeon)", "notes_on_the_results": {"notes": ["In PBE, whose gaps are usually too narrow, the least direct gap is only 1.45 eV, so the index and the figures that follow from it may be too large."]}}, {"method": "PBEsol", "program": "our DFT code", "structure_from": "PBEsol", "calculation": "the dielectric response", "magnetic_order_of_its_ground_state": "antiferromagnetic", "caution": "Some of these results are doubtful; see the notes after them.", "values": {"electronic permittivity": 6.47}, "minus_measured": {"electronic permittivity": 1.87}, "vCPU_hours": 8.5, "longest_run": "Our DFT code, PBEsol DFPT Γ-point phonons, permittivity and Born charges with their ground state (28 atoms, 72 k-points, 96-point k-mesh for the field's response in a reduced basis, spin-polarised): 32 min on 16 vCPUs (AMD EPYC)", "notes_on_the_results": {"notes": ["In PBEsol, whose gaps are usually too narrow, the least direct gap is only 1.31 eV, so the index and the figures that follow from it may be too large."]}}, {"method": "PBEsol, on the structure from r²SCAN+U", "program": "our DFT code", "structure_from": "r²SCAN+U", "calculation": "the electrons' response", "magnetic_order_of_its_ground_state": "ferromagnetic", "values": {"electronic permittivity": 6.58}, "minus_measured": {"electronic permittivity": 1.98}, "vCPU_hours": 0.21, "longest_run": "Our DFT code, PBEsol DFPT permittivity and Born charges with their ground state (14 atoms, 5×5×5 k-mesh, 6×6×6 k-mesh for the field's response in a reduced basis, spin-polarised): 45 s on 16 vCPUs (AMD EPYC)"}, {"method": "revPBE", "program": "our DFT code", "structure_from": "revPBE", "calculation": "the dielectric response", "magnetic_order_of_its_ground_state": "antiferromagnetic", "values": {"electronic permittivity": 6.04}, "minus_measured": {"electronic permittivity": 1.44}, "vCPU_hours": 13, "longest_run": "Our DFT code, revPBE DFPT Γ-point phonons, permittivity and Born charges with their ground state (28 atoms, 75 k-points, 144-point k-mesh for the field's response in a reduced basis, spin-polarised): 47 min on 16 vCPUs (Intel Xeon)"}, {"method": "RPBE", "program": "our DFT code", "structure_from": "RPBE", "calculation": "the dielectric response", "magnetic_order_of_its_ground_state": "antiferromagnetic", "values": {"electronic permittivity": 6.0}, "minus_measured": {"electronic permittivity": 1.4}, "vCPU_hours": 8.2, "longest_run": "Our DFT code, RPBE DFPT Γ-point phonons, permittivity and Born charges with their ground state (28 atoms, 75 k-points, 144-point k-mesh for the field's response in a reduced basis, spin-polarised): 31 min on 16 vCPUs (AMD EPYC)"}], "GGAs with dispersion forces": [{"method": "PBE+D3", "program": "our DFT code", "structure_from": "PBE+D3", "calculation": "the dielectric response", "magnetic_order_of_its_ground_state": "antiferromagnetic", "caution": "Some of these results are doubtful; see the notes after them.", "values": {"electronic permittivity": 6.15}, "minus_measured": {"electronic permittivity": 1.55}, "vCPU_hours": 5.3, "longest_run": "Our DFT code, PBE+D3 DFPT Γ-point phonons, permittivity and Born charges with their ground state (28 atoms, 72 k-points, 96-point k-mesh for the field's response in a reduced basis, spin-polarised): 20 min on 16 vCPUs (AMD EPYC)", "notes_on_the_results": {"notes": ["In PBE+D3, whose gaps are usually too narrow, the least direct gap is only 1.48 eV, so the index and the figures that follow from it may be too large."]}}, {"method": "revPBE+D3", "program": "our DFT code", "structure_from": "revPBE+D3", "calculation": "the dielectric response", "magnetic_order_of_its_ground_state": "antiferromagnetic", "values": {"electronic permittivity": 6.01}, "minus_measured": {"electronic permittivity": 1.41}, "vCPU_hours": 9.5, "longest_run": "Our DFT code, revPBE+D3 DFPT Γ-point phonons, permittivity and Born charges with their ground state (28 atoms, 75 k-points, 144-point k-mesh for the field's response in a reduced basis, spin-polarised): 36 min on 16 vCPUs (Intel Xeon)"}], "functionals with a Hubbard U": [{"method": "PBE+U", "program": "our DFT code", "structure_from": "PBE+U", "calculation": "the dielectric response", "magnetic_order_of_its_ground_state": "ferromagnetic", "values": {"electronic permittivity": 5.44}, "minus_measured": {"electronic permittivity": 0.84}, "vCPU_hours": 0.52, "longest_run": "Our DFT code, PBE+U DFPT Γ-point phonons, permittivity and Born charges with their ground state (14 atoms, 5×5×5 k-mesh, 6×6×6 k-mesh for the field's response in a reduced basis, spin-polarised): 1.9 min on 16 vCPUs (AMD EPYC)"}, {"method": "PBEsol+U, on the crystal relaxed again in that", "program": "VASP 6.6.1", "relaxed_again_from": "r²SCAN+U", "calculation": "the dielectric response", "magnetic_order_of_its_ground_state": "ferromagnetic", "notes": ["VASP calculated the response to a field by perturbation theory, and the vibrations at Γ from displacements in PBEsol+U, for the crystal as our DFT code relaxed it, in its magnetic order."], "values": {"electronic permittivity": 5.37}, "minus_measured": {"electronic permittivity": 0.77}}, {"method": "PBEsol+U, on the crystal relaxed again in that, with a U of 2.8 eV on Cr", "program": "our DFT code", "relaxed_again_from": "r²SCAN+U", "calculation": "the dielectric response", "magnetic_order_of_its_ground_state": "ferromagnetic", "values": {"electronic permittivity": 5.53}, "minus_measured": {"electronic permittivity": 0.93}, "vCPU_hours": 0.64, "longest_run": "Our DFT code, PBEsol+U DFPT Γ-point phonons, permittivity and Born charges with their ground state (14 atoms, 5×5×5 k-mesh, 6×6×6 k-mesh for the field's response in a reduced basis, spin-polarised): 2.0 min on 16 vCPUs (AMD EPYC)"}, {"method": "r²SCAN+U with independent particles and r²SCAN+U's gap", "program": "our DFT code", "structure_from": "r²SCAN+U", "calculation": "an absorption spectrum", "magnetic_order_of_its_ground_state": "ferromagnetic", "values": {"electronic permittivity": 5.0}, "minus_measured": {"electronic permittivity": 0.4}, "vCPU_hours": 0.48, "longest_run": "Our DFT code, r²SCAN+U single point with independent-particle optics (14 atoms, 6×6×6 k-mesh, 58 empty bands, spin-polarised): 6.4 min on 4 vCPUs (Intel Xeon)"}], "hybrid functionals": [{"method": "HSE06+D3", "program": "our DFT code", "structure_from": "HSE06+D3", "calculation": "the dielectric response", "magnetic_order_of_its_ground_state": "antiferromagnetic", "values": {"electronic permittivity": 4.44}, "minus_measured": {"electronic permittivity": -0.16}, "vCPU_hours": 74, "longest_run": "Our DFT code, HSE06 DFPT permittivity and Born charges with their ground state (28 atoms, 18 k-points, 144-point k-mesh for the field's response in a reduced basis, 2×2×2 k-mesh for the exact exchange in that response, spin-polarised): 71 min on 32 vCPUs (Intel Xeon)"}, {"method": "HSE06, on the structure from r²SCAN", "program": "our DFT code", "structure_from": "r²SCAN", "calculation": "the dielectric response", "magnetic_order_of_its_ground_state": "antiferromagnetic", "caution": "Some of these results are doubtful; see the notes after them.", "values": {"electronic permittivity": 4.47}, "minus_measured": {"electronic permittivity": -0.13}, "vCPU_hours": 7.8, "longest_run": "Our DFT code, HSE06 DFPT permittivity and Born charges with their ground state (28 atoms, 18 k-points, spin-polarised): 13 min on 32 vCPUs (AMD EPYC)", "notes_on_the_results": {"notes": ["The field's k-mesh was a little too coarse. So the response is corrected by half of the change that PBEsol+U shows from that mesh to a converged one, since HSE06's electronic permittivity changed by about that share in our tests."]}}, {"method": "HSE06, on the structure from r²SCAN+D3", "program": "our DFT code", "structure_from": "r²SCAN+D3", "calculation": "the dielectric response", "magnetic_order_of_its_ground_state": "antiferromagnetic", "values": {"electronic permittivity": 4.45}, "minus_measured": {"electronic permittivity": -0.15}, "vCPU_hours": 39, "longest_run": "Our DFT code, HSE06 DFPT permittivity and Born charges with their ground state (28 atoms, 18 k-points, 144-point k-mesh for the field's response in a reduced basis, 2×2×2 k-mesh for the exact exchange in that response, spin-polarised): 71 min on 32 vCPUs (Intel Xeon)"}, {"method": "HSE06, on the structure from r²SCAN+D4", "program": "our DFT code", "structure_from": "r²SCAN+D4", "calculation": "the dielectric response", "magnetic_order_of_its_ground_state": "antiferromagnetic", "values": {"electronic permittivity": 4.45}, "minus_measured": {"electronic permittivity": -0.15}, "vCPU_hours": 36, "longest_run": "Our DFT code, HSE06 DFPT permittivity and Born charges with their ground state (28 atoms, 18 k-points, 144-point k-mesh for the field's response in a reduced basis, 2×2×2 k-mesh for the exact exchange in that response, spin-polarised): 65 min on 32 vCPUs (Intel Xeon)"}, {"method": "HSE06, on the structure from r²SCAN+rVV10", "program": "our DFT code", "structure_from": "r²SCAN+rVV10", "calculation": "the dielectric response", "magnetic_order_of_its_ground_state": "antiferromagnetic", "values": {"electronic permittivity": 4.45}, "minus_measured": {"electronic permittivity": -0.15}, "vCPU_hours": 36, "longest_run": "Our DFT code, HSE06 DFPT permittivity and Born charges with their ground state (28 atoms, 18 k-points, 144-point k-mesh for the field's response in a reduced basis, 2×2×2 k-mesh for the exact exchange in that response, spin-polarised): 67 min on 32 vCPUs (Intel Xeon)"}, {"method": "HSE06, on the structure from r²SCAN+U", "program": "our DFT code", "structure_from": "r²SCAN+U", "calculation": "the dielectric response", "magnetic_order_of_its_ground_state": "ferromagnetic", "values": {"electronic permittivity": 4.46}, "minus_measured": {"electronic permittivity": -0.14}, "vCPU_hours": 0.43, "longest_run": "Our DFT code, HSE06 DFPT permittivity and Born charges with their ground state (14 atoms, 3×3×3 k-mesh, spin-polarised): 51 s on 16 vCPUs (AMD EPYC)"}, {"method": "HSEsol", "program": "our DFT code", "structure_from": "HSEsol", "calculation": "the dielectric response", "magnetic_order_of_its_ground_state": "antiferromagnetic", "values": {"electronic permittivity": 4.51}, "minus_measured": {"electronic permittivity": -0.09}, "vCPU_hours": 44, "longest_run": "Our DFT code, HSEsol DFPT Γ-point phonons with their ground state (28 atoms, 18 k-points, spin-polarised): 66 min on 32 vCPUs (Intel Xeon)"}, {"method": "r²SCAN+U with independent particles and HSE06's gap", "program": "our DFT code", "structure_from": "r²SCAN+U", "calculation": "an absorption spectrum", "magnetic_order_of_its_ground_state": "ferromagnetic", "values": {"electronic permittivity": 4.36}, "minus_measured": {"electronic permittivity": -0.24}, "vCPU_hours": 1.2, "longest_run": "Our DFT code, r²SCAN+U single point with independent-particle optics (14 atoms, 6×6×6 k-mesh, 58 empty bands, spin-polarised): 5.6 min on 4 vCPUs (Intel Xeon)"}], "GW and the Bethe–Salpeter equation": [{"method": "r²SCAN+U with independent particles and G₀W₀'s gap", "program": "Our DFT code; VASP 6.6.1", "structure_from": "r²SCAN+U", "calculation": "an absorption spectrum", "magnetic_order_of_its_ground_state": "ferromagnetic", "values": {"electronic permittivity": 4.64}, "minus_measured": {"electronic permittivity": 0.04}}]}, "without_a_value": [{"methods": ["the dielectric response, on HSE06 in our DFT code"], "why": "It ran, and gave no value of this that we count. Its report says: This tool's values are printed only as calculated, and are too unsure to count as results. The response to a field didn't converge with the k-points of our usual mesh, and a run on a finer one gave no result. "}, {"methods": ["the dielectric response, on PBE0 in our DFT code"], "why": "It ran, and gave no value of this that we count. Its report says: This tool's values are printed only as calculated, and are too unsure to count as results. The response to a field didn't converge with the k-points of our usual mesh, and a run on a finer one gave no result. "}, {"methods": ["the dielectric response, on B3LYP in our DFT code"], "why": "It ran, and gave no value of this that we count. Its report says: This tool's values are printed only as calculated, and are too unsure to count as results. The response to a field didn't converge with the k-points of our usual mesh, and a run on a finer one gave no result. "}, {"methods": ["the dielectric response, on r²SCANh in our DFT code"], "why": "It ran, and gave no value of this that we count. Its report says: A magnet's response isn't set up here in r²SCANh."}, {"methods": ["the dielectric response, on r²SCAN0 in our DFT code"], "why": "It ran, and gave no value of this that we count. Its report says: A magnet's response isn't set up here in r²SCAN0."}, {"methods": ["the electrons' response (functional: r2scan)"], "why": "Our set-up doesn't run it: The response to a field isn't set up here in r²SCAN for a magnet."}, {"methods": ["an absorption spectrum with spin–orbit coupling"], "why": "Our set-up doesn't run it: A magnet's spectrum with spin–orbit coupling hasn't been set up here."}]}